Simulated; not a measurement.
{"formula": "K3Mo10O30", "space_group": "C2/m", "property": "cell", "units": {"volume": "Å³ per atom", "a": "Å", "b": "Å", "c": "Å", "β": "degrees"}, "notes": ["The measured volume is a single paper's, mostly at room temperature, and other papers' can differ from it by 1 or 2%.", "A calculated cell leaves out zero-point and thermal expansion, unless its method names them.", "The starting structure is a measured one from the Crystallography Open Database, with 43 atoms in the primitive cell.", "The ground states with a U are in r²SCAN+U (U = 2.7 eV on Mo) and PBE+U (U = 4.38 eV on Mo).", "Each ground state has the lowest of a few collinear magnetic orders, which needn't be the real crystal's.", "The measured cell has been carried to the calculated one's setting, which needn't be its paper's.", "A method without structure_from relaxed the crystal itself. Its time sums all of its runs on this crystal, with any search of magnetic orders. A method with structure_from starts from that ground state, whose runs its time leaves out, and so does one with relaxed_again_from, which then relaxes the crystal by its own method. Runs on elements and free atoms, which many crystals share, are mostly left out too. Machines differ, so like runs' times can differ severalfold. K-points are counted before symmetry."], "measured": [{"quantity": "volume", "value": 14.08, "conditions": "at an unlisted temperature", "source": "Zeitschrift für Kristallographie 149, 127, 1979; COD 8103530"}, {"quantity": "a", "value": 18.255, "conditions": "at an unlisted temperature", "source": "Zeitschrift für Kristallographie 149, 127, 1979; COD 8103530"}, {"quantity": "b", "value": 7.564, "conditions": "at an unlisted temperature", "source": "Zeitschrift für Kristallographie 149, 127, 1979; COD 8103530"}, {"quantity": "c", "value": 9.894, "conditions": "at an unlisted temperature", "source": "Zeitschrift für Kristallographie 149, 127, 1979; COD 8103530"}, {"quantity": "β", "value": 117.6, "conditions": "at an unlisted temperature", "source": "Zeitschrift für Kristallographie 149, 127, 1979; COD 8103530"}], "calculated": {"the local density approximation": [{"method": "LDA", "program": "our DFT code", "values": {"volume": 13.33, "a": 17.78, "b": 7.481, "c": 9.675, "β": 117.04}, "minus_measured": {"volume": -0.75, "a": -0.475, "b": -0.083, "c": -0.219, "β": -0.56}, "volume_above_measured_percent": -5.3, "magnetic_order": "none", "vCPU_hours": 2.8, "longest_run": "Our DFT code, LDA single point (43 atoms, 36 k-points, spin-polarised, light settings): 83 s on 16 vCPUs (Intel Xeon)"}], "GGAs": [{"method": "AM05", "program": "VASP 6.6.1", "values": {"volume": 14.78, "a": 19.088, "b": 7.532, "c": 10.243, "β": 120.3}, "minus_measured": {"volume": 0.7, "a": 0.833, "b": -0.032, "c": 0.349, "β": 2.7}, "volume_above_measured_percent": 5.0, "magnetic_order": "none"}, {"method": "BLYP", "program": "our DFT code", "values": {"volume": 15.68, "a": 19.565, "b": 7.624, "c": 10.551, "β": 121.04}, "minus_measured": {"volume": 1.6, "a": 1.31, "b": 0.06, "c": 0.657, "β": 3.44}, "volume_above_measured_percent": 11.4, "magnetic_order": "none", "vCPU_hours": 3.0, "longest_run": "Our DFT code, BLYP single point with band energies (43 atoms, 72 k-points, bands at 110 k-points): 95 s on 16 vCPUs (Intel Xeon)"}, {"method": "PBE", "program": "our DFT code", "values": {"volume": 15.06, "a": 19.177, "b": 7.577, "c": 10.319, "β": 120.24}, "minus_measured": {"volume": 0.98, "a": 0.922, "b": 0.013, "c": 0.425, "β": 2.64}, "volume_above_measured_percent": 7.0, "magnetic_order": "none", "vCPU_hours": 2.8, "longest_run": "Our DFT code, PBE single point with band energies (43 atoms, 72 k-points, bands at 110 k-points): 68 s on 16 vCPUs (AMD EPYC)"}, {"method": "PBEsol", "program": "our DFT code", "values": {"volume": 14.25, "a": 18.543, "b": 7.53, "c": 10.029, "β": 118.91}, "minus_measured": {"volume": 0.17, "a": 0.288, "b": -0.034, "c": 0.135, "β": 1.31}, "volume_above_measured_percent": 1.2, "magnetic_order": "none", "vCPU_hours": 2.6, "longest_run": "Our DFT code, PBEsol single point (43 atoms, 36 k-points, spin-polarised, light settings): 79 s on 16 vCPUs (Intel Xeon)"}, {"method": "revPBE", "program": "our DFT code", "values": {"volume": 16.01, "a": 20.124, "b": 7.598, "c": 10.639, "β": 122.15}, "minus_measured": {"volume": 1.93, "a": 1.869, "b": 0.034, "c": 0.745, "β": 4.55}, "volume_above_measured_percent": 13.8, "magnetic_order": "none", "vCPU_hours": 3.1, "longest_run": "Our DFT code, revPBE single point with band energies (43 atoms, 72 k-points, bands at 110 k-points): 1.8 min on 16 vCPUs (Intel Xeon)"}, {"method": "RPBE", "program": "our DFT code", "values": {"volume": 16.16, "a": 20.208, "b": 7.597, "c": 10.716, "β": 122.37}, "minus_measured": {"volume": 2.08, "a": 1.953, "b": 0.033, "c": 0.822, "β": 4.77}, "volume_above_measured_percent": 14.8, "magnetic_order": "none", "vCPU_hours": 3.9, "longest_run": "Our DFT code, RPBE single point (43 atoms, 36 k-points, spin-polarised, light settings): 1.9 min on 16 vCPUs (Intel Xeon)"}], "GGAs with dispersion forces": [{"method": "BEEF-vdW", "program": "VASP 6.6.1", "values": {"volume": 15.12, "a": 19.169, "b": 7.586, "c": 10.331, "β": 120.04}, "minus_measured": {"volume": 1.04, "a": 0.914, "b": 0.022, "c": 0.437, "β": 2.44}, "volume_above_measured_percent": 7.4, "magnetic_order": "none"}, {"method": "optB86b-vdW", "program": "VASP 6.6.1", "values": {"volume": 14.11, "a": 18.299, "b": 7.561, "c": 9.92, "β": 117.9}, "minus_measured": {"volume": 0.03, "a": 0.044, "b": -0.003, "c": 0.026, "β": 0.3}, "volume_above_measured_percent": 0.2, "magnetic_order": "none"}, {"method": "optB88-vdW", "program": "VASP 6.6.1", "values": {"volume": 14.19, "a": 18.325, "b": 7.579, "c": 9.938, "β": 117.84}, "minus_measured": {"volume": 0.11, "a": 0.07, "b": 0.015, "c": 0.044, "β": 0.24}, "volume_above_measured_percent": 0.8, "magnetic_order": "none"}, {"method": "PBE+D3", "program": "our DFT code", "values": {"volume": 14.33, "a": 18.513, "b": 7.554, "c": 10.04, "β": 118.65}, "minus_measured": {"volume": 0.25, "a": 0.258, "b": -0.01, "c": 0.146, "β": 1.05}, "volume_above_measured_percent": 1.8, "magnetic_order": "none", "vCPU_hours": 2.8, "longest_run": "Our DFT code, PBE+D3 single point (43 atoms, 36 k-points, spin-polarised, light settings): 2.2 min on 16 vCPUs (Intel Xeon)"}, {"method": "rev-vdW-DF2", "program": "VASP 6.6.1", "values": {"volume": 14.19, "a": 18.365, "b": 7.563, "c": 9.961, "β": 118.11}, "minus_measured": {"volume": 0.11, "a": 0.11, "b": -0.001, "c": 0.067, "β": 0.51}, "volume_above_measured_percent": 0.8, "magnetic_order": "none"}, {"method": "revPBE+D3", "program": "our DFT code", "values": {"volume": 14.44, "a": 18.584, "b": 7.556, "c": 10.097, "β": 118.88}, "minus_measured": {"volume": 0.36, "a": 0.329, "b": -0.008, "c": 0.203, "β": 1.28}, "volume_above_measured_percent": 2.5, "magnetic_order": "none", "vCPU_hours": 3.9, "longest_run": "Our DFT code, revPBE+D3 single point (43 atoms, 36 k-points, spin-polarised, light settings): 2.4 min on 16 vCPUs (Intel Xeon)"}, {"method": "rVV10", "program": "VASP 6.6.1", "values": {"volume": 14.32, "a": 18.324, "b": 7.619, "c": 9.953, "β": 117.59}, "minus_measured": {"volume": 0.24, "a": 0.069, "b": 0.055, "c": 0.059, "β": -0.01}, "volume_above_measured_percent": 1.7, "magnetic_order": "none"}, {"method": "vdW-DF-cx", "program": "VASP 6.6.1", "values": {"volume": 14.21, "a": 18.437, "b": 7.553, "c": 9.976, "β": 118.36}, "minus_measured": {"volume": 0.13, "a": 0.182, "b": -0.011, "c": 0.082, "β": 0.76}, "volume_above_measured_percent": 1.0, "magnetic_order": "none"}, {"method": "vdW-DF2", "program": "VASP 6.6.1", "values": {"volume": 15.07, "a": 18.823, "b": 7.673, "c": 10.232, "β": 118.69}, "minus_measured": {"volume": 0.99, "a": 0.568, "b": 0.109, "c": 0.338, "β": 1.09}, "volume_above_measured_percent": 7.1, "magnetic_order": "none"}, {"method": "vdW-DF3-opt2", "program": "VASP 6.6.1", "values": {"volume": 14.04, "a": 18.245, "b": 7.557, "c": 9.9, "β": 117.8}, "minus_measured": {"volume": -0.04, "a": -0.01, "b": -0.007, "c": 0.006, "β": 0.2}, "volume_above_measured_percent": -0.3, "magnetic_order": "none"}], "meta-GGAs": [{"method": "LAK", "program": "VASP 6.6.1", "notes": ["The ground state's runs didn't search the filling of the open d or f shell, so a state of lower energy, perhaps with a gap, may have been missed."], "values": {"volume": 14.21, "a": 18.374, "b": 7.554, "c": 9.994, "β": 118.25}, "minus_measured": {"volume": 0.13, "a": 0.119, "b": -0.01, "c": 0.1, "β": 0.65}, "volume_above_measured_percent": 0.9, "magnetic_order": "ferromagnetic, undecided"}, {"method": "MS2", "program": "VASP 6.6.1", "values": {"volume": 14.33, "a": 18.578, "b": 7.541, "c": 10.054, "β": 118.96}, "minus_measured": {"volume": 0.25, "a": 0.323, "b": -0.023, "c": 0.16, "β": 1.36}, "volume_above_measured_percent": 1.8, "magnetic_order": "none"}, {"method": "revTPSS", "program": "VASP 6.6.1", "values": {"volume": 14.81, "a": 18.951, "b": 7.584, "c": 10.186, "β": 119.58}, "minus_measured": {"volume": 0.73, "a": 0.696, "b": 0.02, "c": 0.292, "β": 1.98}, "volume_above_measured_percent": 5.2, "magnetic_order": "none"}, {"method": "r²SCAN", "program": "our DFT code", "values": {"volume": 14.21, "a": 18.476, "b": 7.53, "c": 10.008, "β": 118.65}, "minus_measured": {"volume": 0.13, "a": 0.221, "b": -0.034, "c": 0.114, "β": 1.05}, "volume_above_measured_percent": 0.9, "magnetic_order": "none", "vCPU_hours": 4.3, "longest_run": "Our DFT code, r²SCAN single point (43 atoms, 36 k-points, spin-polarised, light settings): 1.8 min on 16 vCPUs (Intel Xeon)"}, {"method": "r²SCAN", "program": "VASP 6.6.1", "values": {"volume": 14.2, "a": 18.465, "b": 7.533, "c": 10.001, "β": 118.6}, "minus_measured": {"volume": 0.12, "a": 0.21, "b": -0.031, "c": 0.107, "β": 1.0}, "volume_above_measured_percent": 0.9, "magnetic_order": "none"}, {"method": "r²SCAN+D3", "program": "our DFT code", "values": {"volume": 13.9, "a": 18.203, "b": 7.521, "c": 9.879, "β": 117.92}, "minus_measured": {"volume": -0.18, "a": -0.052, "b": -0.043, "c": -0.015, "β": 0.32}, "volume_above_measured_percent": -1.3, "magnetic_order": "none", "vCPU_hours": 4.5, "longest_run": "Our DFT code, r²SCAN+D3 single point with band energies (43 atoms, 100 k-points, bands at 112 k-points): 81 s on 16 vCPUs (Intel Xeon)"}, {"method": "r²SCAN+D4", "program": "our DFT code", "values": {"volume": 13.96, "a": 18.263, "b": 7.521, "c": 9.91, "β": 118.12}, "minus_measured": {"volume": -0.12, "a": 0.008, "b": -0.043, "c": 0.016, "β": 0.52}, "volume_above_measured_percent": -0.8, "magnetic_order": "none", "vCPU_hours": 4.8, "longest_run": "Our DFT code, r²SCAN+D4 single point with band energies (43 atoms, 100 k-points, bands at 112 k-points): 2.3 min on 16 vCPUs (Intel Xeon)"}, {"method": "r²SCAN+rVV10", "program": "our DFT code", "values": {"volume": 13.79, "a": 18.109, "b": 7.521, "c": 9.824, "β": 117.61}, "minus_measured": {"volume": -0.29, "a": -0.146, "b": -0.043, "c": -0.07, "β": 0.01}, "volume_above_measured_percent": -2.1, "magnetic_order": "none", "vCPU_hours": 4.9, "longest_run": "Our DFT code, r²SCAN+rVV10 single point (43 atoms, 36 k-points, spin-polarised, light settings): 98 s on 16 vCPUs (Intel Xeon)"}, {"method": "SCAN", "program": "VASP 6.6.1", "values": {"volume": 14.07, "a": 18.374, "b": 7.521, "c": 9.951, "β": 118.41}, "minus_measured": {"volume": -0.01, "a": 0.119, "b": -0.043, "c": 0.057, "β": 0.81}, "volume_above_measured_percent": -0.1, "magnetic_order": "none"}], "functionals with a Hubbard U": [{"method": "PBE+U", "program": "our DFT code", "values": {"volume": 15.11, "a": 19.201, "b": 7.605, "c": 10.322, "β": 120.42}, "minus_measured": {"volume": 1.03, "a": 0.946, "b": 0.041, "c": 0.428, "β": 2.82}, "volume_above_measured_percent": 7.4, "magnetic_order": "ferromagnetic", "vCPU_hours": 11, "longest_run": "Our DFT code, PBE+U search for the lowest filling of the orbitals (43 atoms, 6 k-points, spin-polarised, light settings): 8.7 min on 4 vCPUs (AMD EPYC)"}, {"method": "r²SCAN+U", "program": "our DFT code", "values": {"volume": 14.25, "a": 18.5, "b": 7.549, "c": 10.012, "β": 118.8}, "minus_measured": {"volume": 0.17, "a": 0.245, "b": -0.015, "c": 0.118, "β": 1.2}, "volume_above_measured_percent": 1.2, "magnetic_order": "ferromagnetic, undecided", "vCPU_hours": 15, "longest_run": "Our DFT code, r²SCAN+U search for the lowest filling of the orbitals (43 atoms, 6 k-points, spin-polarised, light settings): 10 min on 4 vCPUs (AMD EPYC)"}], "hybrid functionals": [{"method": "B3LYP", "program": "our DFT code", "values": {"volume": 14.99, "a": 19.146, "b": 7.546, "c": 10.347, "β": 120.39}, "minus_measured": {"volume": 0.91, "a": 0.891, "b": -0.018, "c": 0.453, "β": 2.79}, "volume_above_measured_percent": 6.5, "magnetic_order": "none", "vCPU_hours": 54, "longest_run": "Our DFT code, B3LYP relaxation (43 atoms, 12 k-points, 9 steps): 49 min on 16 vCPUs (Intel Xeon)"}, {"method": "HSE06", "program": "our DFT code", "values": {"volume": 14.54, "a": 18.928, "b": 7.502, "c": 10.184, "β": 120.15}, "minus_measured": {"volume": 0.46, "a": 0.673, "b": -0.062, "c": 0.29, "β": 2.55}, "volume_above_measured_percent": 3.3, "magnetic_order": "ferromagnetic, too faint to trust", "vCPU_hours": 65, "longest_run": "Our DFT code, HSE06 relaxation (43 atoms, 12 k-points, 9 steps): 42 min on 16 vCPUs (AMD EPYC)"}, {"method": "HSE06+D3", "program": "our DFT code", "values": {"volume": 13.73, "a": 18.202, "b": 7.475, "c": 9.86, "β": 118.32}, "minus_measured": {"volume": -0.35, "a": -0.053, "b": -0.089, "c": -0.034, "β": 0.72}, "volume_above_measured_percent": -2.4, "magnetic_order": "ferromagnetic, too faint to trust", "vCPU_hours": 46, "longest_run": "Our DFT code, HSE06+D3 relaxation (43 atoms, 16 k-points, spin-polarised, 7 steps): 36 min on 32 vCPUs (Intel Xeon)"}, {"method": "HSEsol", "program": "our DFT code", "values": {"volume": 13.99, "a": 18.466, "b": 7.473, "c": 9.976, "β": 119.11}, "minus_measured": {"volume": -0.09, "a": 0.211, "b": -0.091, "c": 0.082, "β": 1.51}, "volume_above_measured_percent": -0.6, "magnetic_order": "ferromagnetic, too faint to trust", "vCPU_hours": 101, "longest_run": "Our DFT code, HSEsol relaxation (43 atoms, 12 k-points, spin-polarised, 7 steps): 47 min on 32 vCPUs (Intel Xeon)"}, {"method": "PBE0", "program": "our DFT code", "values": {"volume": 14.53, "a": 18.896, "b": 7.496, "c": 10.179, "β": 119.96}, "minus_measured": {"volume": 0.45, "a": 0.641, "b": -0.068, "c": 0.285, "β": 2.36}, "volume_above_measured_percent": 3.2, "magnetic_order": "ferromagnetic, too faint to trust", "vCPU_hours": 49, "longest_run": "Our DFT code, PBE0 relaxation (43 atoms, 12 k-points, 9 steps): 47 min on 16 vCPUs (Intel Xeon)"}, {"method": "r²SCAN0", "program": "our DFT code", "values": {"volume": 13.99, "a": 18.449, "b": 7.481, "c": 9.973, "β": 119.08}, "minus_measured": {"volume": -0.09, "a": 0.194, "b": -0.083, "c": 0.079, "β": 1.48}, "volume_above_measured_percent": -0.6, "magnetic_order": "ferromagnetic", "vCPU_hours": 74, "longest_run": "Our DFT code, r²SCAN0 relaxation (43 atoms, 12 k-points, 9 steps): 46 min on 16 vCPUs (Intel Xeon)"}, {"method": "r²SCANh", "program": "our DFT code", "values": {"volume": 14.12, "a": 18.466, "b": 7.512, "c": 9.992, "β": 118.79}, "minus_measured": {"volume": 0.04, "a": 0.211, "b": -0.052, "c": 0.098, "β": 1.19}, "volume_above_measured_percent": 0.3, "magnetic_order": "ferromagnetic, too faint to trust", "vCPU_hours": 109, "longest_run": "Our DFT code, r²SCANh relaxation (43 atoms, 12 k-points, 7 steps): 43 min on 16 vCPUs (Intel Xeon)"}]}, "without_a_value": [{"methods": ["OFR2 in VASP"], "why": "Our set-up doesn't run it."}]}